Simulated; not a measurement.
{"formula": "GaS", "space_group": "P6_3/mmc", "property": "stiffness", "units": {"elastic constant C₁₁": "GPa", "elastic constant C₁₂": "GPa", "elastic constant C₁₃": "GPa", "elastic constant C₃₃": "GPa", "elastic constant C₄₄": "GPa", "elastic constant C₆₆": "GPa"}, "notes": ["The starting structure is a measured one from the Crystallography Open Database, with 8 atoms in the primitive cell.", "A method without structure_from relaxed the crystal itself. Its time sums all of its runs on this crystal, with any search of magnetic orders. A method with structure_from starts from that ground state, whose runs its time leaves out, and so does one with relaxed_again_from, which then relaxes the crystal by its own method. Runs on elements and free atoms, which many crystals share, are mostly left out too. Machines differ, so like runs' times can differ severalfold. K-points are counted before symmetry."], "caution": "Some of these results are doubtful; see the notes after them.", "measured": [{"quantity": "elastic constant C₁₁", "value": 122, "conditions": "by Brillouin scattering, on a single crystal", "source": "quoted by Paulo-Wach et al., Applied Physics Letters, 2025"}, {"quantity": "elastic constant C₁₂", "value": 33, "conditions": "at room temperature, by ultrasound propagation", "source": "quoted by Abdullaev, 2006"}, {"quantity": "elastic constant C₁₃", "value": 15, "conditions": "at room temperature, by ultrasound", "source": "quoted by Abdullaev, 2006"}, {"quantity": "elastic constant C₃₃", "value": 38, "conditions": "by Brillouin scattering, on a single crystal", "source": "quoted by Paulo-Wach et al., Applied Physics Letters, 2025"}, {"quantity": "elastic constant C₄₄", "value": 9.8, "conditions": "by Brillouin scattering, on a single crystal", "source": "quoted by Paulo-Wach et al., Applied Physics Letters, 2025"}, {"quantity": "elastic constant C₆₆", "value": 44.3, "conditions": "by Brillouin scattering, on a single crystal", "source": "quoted by Paulo-Wach et al., Applied Physics Letters, 2025"}], "calculated": {"the local density approximation": [{"method": "LDA", "program": "our DFT code", "structure_from": "LDA", "calculation": "small strains", "values": {"elastic constant C₁₁": 123, "elastic constant C₁₂": 32.5, "elastic constant C₁₃": 10.6, "elastic constant C₃₃": 36.8, "elastic constant C₄₄": 9.8, "elastic constant C₆₆": 45.2}, "minus_measured": {"elastic constant C₁₁": 1, "elastic constant C₁₂": -0.5, "elastic constant C₁₃": -4.4, "elastic constant C₃₃": -1.2, "elastic constant C₄₄": 0.0, "elastic constant C₆₆": 0.9}, "vCPU_hours": 0.07, "longest_run": "Our DFT code, LDA relaxation in a fixed cell for the elastic constants (8 atoms, 128 k-points, 6 steps): 25 s on 4 vCPUs (Intel Xeon)"}], "GGAs": [{"method": "AM05", "program": "VASP 6.6.1", "structure_from": "AM05", "calculation": "small strains", "qualified_as": {"elastic constant C₁₁": "from a calculation that gave no moduli", "elastic constant C₁₂": "from a calculation that gave no moduli", "elastic constant C₁₃": "from a calculation that gave no moduli", "elastic constant C₃₃": "from a calculation that gave no moduli", "elastic constant C₄₄": "from a calculation that gave no moduli", "elastic constant C₆₆": "from a calculation that gave no moduli"}, "caution": "Some of these results are doubtful; see the notes after them.", "values": {"elastic constant C₁₁": 79.9, "elastic constant C₁₂": 18.3, "elastic constant C₁₃": 0.7, "elastic constant C₃₃": 3.4, "elastic constant C₄₄": 0.0, "elastic constant C₆₆": 30.8}}, {"method": "BLYP", "program": "our DFT code", "structure_from": "BLYP", "calculation": "small strains", "qualified_as": {"elastic constant C₁₁": "from a calculation that gave no moduli", "elastic constant C₁₂": "from a calculation that gave no moduli", "elastic constant C₁₃": "from a calculation that gave no moduli", "elastic constant C₃₃": "from a calculation that gave no moduli", "elastic constant C₄₄": "from a calculation that gave no moduli", "elastic constant C₆₆": "from a calculation that gave no moduli"}, "caution": "Some of these results are doubtful; see the notes after them.", "values": {"elastic constant C₁₁": 58.5, "elastic constant C₁₂": 12.9, "elastic constant C₁₃": 0.0, "elastic constant C₃₃": 0.1, "elastic constant C₄₄": 0.0, "elastic constant C₆₆": 22.8}, "vCPU_hours": 0.35, "longest_run": "Our DFT code, BLYP relaxation in a fixed cell for the elastic constants (8 atoms, 128 k-points, 4 steps): 61 s on 16 vCPUs (Intel Xeon)"}, {"method": "PBE", "program": "our DFT code", "structure_from": "PBE", "calculation": "small strains", "qualified_as": {"elastic constant C₁₁": "from a calculation that gave no moduli", "elastic constant C₁₂": "from a calculation that gave no moduli", "elastic constant C₁₃": "from a calculation that gave no moduli", "elastic constant C₃₃": "from a calculation that gave no moduli", "elastic constant C₄₄": "from a calculation that gave no moduli", "elastic constant C₆₆": "from a calculation that gave no moduli"}, "values": {"elastic constant C₁₁": 92.2, "elastic constant C₁₂": 21.5, "elastic constant C₁₃": 0.8, "elastic constant C₃₃": 2.1, "elastic constant C₄₄": 0.3, "elastic constant C₆₆": 35.4}, "vCPU_hours": 0.094, "longest_run": "Our DFT code, PBE relaxation in a fixed cell for the elastic constants (8 atoms, 128 k-points, 5 steps): 32 s on 4 vCPUs (Intel Xeon)"}, {"method": "PBEsol", "program": "our DFT code", "structure_from": "PBEsol", "calculation": "small strains", "values": {"elastic constant C₁₁": 110, "elastic constant C₁₂": 27.4, "elastic constant C₁₃": 3.7, "elastic constant C₃₃": 10.9, "elastic constant C₄₄": 3.9, "elastic constant C₆₆": 41.5}, "minus_measured": {"elastic constant C₁₁": -12, "elastic constant C₁₂": -5.6, "elastic constant C₁₃": -11.3, "elastic constant C₃₃": -27.1, "elastic constant C₄₄": -5.9, "elastic constant C₆₆": -2.8}, "vCPU_hours": 0.073, "longest_run": "Our DFT code, PBEsol relaxation in a fixed cell for the elastic constants (8 atoms, 128 k-points, 6 steps): 28 s on 4 vCPUs (Intel Xeon)"}, {"method": "revPBE", "program": "our DFT code", "structure_from": "revPBE", "calculation": "small strains", "qualified_as": {"elastic constant C₁₁": "from a calculation that gave no moduli", "elastic constant C₁₂": "from a calculation that gave no moduli", "elastic constant C₁₃": "from a calculation that gave no moduli", "elastic constant C₃₃": "from a calculation that gave no moduli", "elastic constant C₄₄": "from a calculation that gave no moduli", "elastic constant C₆₆": "from a calculation that gave no moduli"}, "caution": "Some of these results are doubtful; see the notes after them.", "values": {"elastic constant C₁₁": 75.5, "elastic constant C₁₂": 16.8, "elastic constant C₁₃": 0.1, "elastic constant C₃₃": 0.4, "elastic constant C₄₄": 0.1, "elastic constant C₆₆": 29.4}, "vCPU_hours": 0.12, "longest_run": "Our DFT code, revPBE relaxation in a fixed cell for the elastic constants (8 atoms, 128 k-points, 1 step): 13 s on 4 vCPUs (Intel Xeon)"}, {"method": "RPBE", "program": "our DFT code", "structure_from": "RPBE", "calculation": "small strains", "qualified_as": {"elastic constant C₁₁": "from a calculation that gave no moduli", "elastic constant C₁₂": "from a calculation that gave no moduli", "elastic constant C₁₃": "from a calculation that gave no moduli", "elastic constant C₃₃": "from a calculation that gave no moduli", "elastic constant C₄₄": "from a calculation that gave no moduli", "elastic constant C₆₆": "from a calculation that gave no moduli"}, "caution": "Some of these results are doubtful; see the notes after them.", "values": {"elastic constant C₁₁": 79.7, "elastic constant C₁₂": 17.5, "elastic constant C₁₃": 0.5, "elastic constant C₃₃": 1.8, "elastic constant C₄₄": 0.2, "elastic constant C₆₆": 31.1}, "vCPU_hours": 0.083, "longest_run": "Our DFT code, RPBE relaxation in a fixed cell for the elastic constants (8 atoms, 128 k-points, 5 steps): 29 s on 4 vCPUs (Intel Xeon)"}], "GGAs with dispersion forces": [{"method": "BEEF-vdW", "program": "VASP 6.6.1", "structure_from": "BEEF-vdW", "calculation": "small strains", "values": {"elastic constant C₁₁": 98.0, "elastic constant C₁₂": 23.2, "elastic constant C₁₃": 4.9, "elastic constant C₃₃": 26.5, "elastic constant C₄₄": 3.5, "elastic constant C₆₆": 37.4}, "minus_measured": {"elastic constant C₁₁": -24.0, "elastic constant C₁₂": -9.8, "elastic constant C₁₃": -10.1, "elastic constant C₃₃": -11.5, "elastic constant C₄₄": -6.3, "elastic constant C₆₆": -6.9}}, {"method": "optB86b-vdW", "program": "VASP 6.6.1", "structure_from": "optB86b-vdW", "calculation": "small strains", "values": {"elastic constant C₁₁": 110, "elastic constant C₁₂": 28.7, "elastic constant C₁₃": 10.3, "elastic constant C₃₃": 37.2, "elastic constant C₄₄": 10.3, "elastic constant C₆₆": 40.8}, "minus_measured": {"elastic constant C₁₁": -12, "elastic constant C₁₂": -4.3, "elastic constant C₁₃": -4.7, "elastic constant C₃₃": -0.8, "elastic constant C₄₄": 0.5, "elastic constant C₆₆": -3.5}}, {"method": "optB88-vdW", "program": "VASP 6.6.1", "structure_from": "optB88-vdW", "calculation": "small strains", "values": {"elastic constant C₁₁": 107, "elastic constant C₁₂": 27.9, "elastic constant C₁₃": 10.4, "elastic constant C₃₃": 37.8, "elastic constant C₄₄": 9.9, "elastic constant C₆₆": 39.7}, "minus_measured": {"elastic constant C₁₁": -15, "elastic constant C₁₂": -5.1, "elastic constant C₁₃": -4.6, "elastic constant C₃₃": -0.2, "elastic constant C₄₄": 0.1, "elastic constant C₆₆": -4.6}}, {"method": "PBE+D3", "program": "our DFT code", "structure_from": "PBE+D3", "calculation": "small strains", "values": {"elastic constant C₁₁": 111, "elastic constant C₁₂": 28.3, "elastic constant C₁₃": 9.7, "elastic constant C₃₃": 38.9, "elastic constant C₄₄": 9.5, "elastic constant C₆₆": 41.4}, "minus_measured": {"elastic constant C₁₁": -11, "elastic constant C₁₂": -4.7, "elastic constant C₁₃": -5.3, "elastic constant C₃₃": 0.9, "elastic constant C₄₄": -0.3, "elastic constant C₆₆": -2.9}, "vCPU_hours": 0.07, "longest_run": "Our DFT code, PBE+D3 relaxation in a fixed cell for the elastic constants (8 atoms, 128 k-points, 5 steps): 27 s on 4 vCPUs (Intel Xeon)"}, {"method": "rev-vdW-DF2", "program": "VASP 6.6.1", "structure_from": "rev-vdW-DF2", "calculation": "small strains", "values": {"elastic constant C₁₁": 109, "elastic constant C₁₂": 28.3, "elastic constant C₁₃": 9.7, "elastic constant C₃₃": 35.9, "elastic constant C₄₄": 10.0, "elastic constant C₆₆": 40.6}, "minus_measured": {"elastic constant C₁₁": -13, "elastic constant C₁₂": -4.7, "elastic constant C₁₃": -5.3, "elastic constant C₃₃": -2.1, "elastic constant C₄₄": 0.2, "elastic constant C₆₆": -3.7}}, {"method": "revPBE+D3", "program": "our DFT code", "structure_from": "revPBE+D3", "calculation": "small strains", "values": {"elastic constant C₁₁": 114, "elastic constant C₁₂": 29.7, "elastic constant C₁₃": 13.2, "elastic constant C₃₃": 57.7, "elastic constant C₄₄": 14.0, "elastic constant C₆₆": 42.3}, "minus_measured": {"elastic constant C₁₁": -8, "elastic constant C₁₂": -3.3, "elastic constant C₁₃": -1.8, "elastic constant C₃₃": 19.7, "elastic constant C₄₄": 4.2, "elastic constant C₆₆": -2.0}, "vCPU_hours": 0.079, "longest_run": "Our DFT code, revPBE+D3 relaxation in a fixed cell for the elastic constants (8 atoms, 128 k-points, 5 steps): 27 s on 4 vCPUs (Intel Xeon)"}, {"method": "rVV10", "program": "VASP 6.6.1", "structure_from": "rVV10", "calculation": "small strains", "values": {"elastic constant C₁₁": 106, "elastic constant C₁₂": 28.4, "elastic constant C₁₃": 12.1, "elastic constant C₃₃": 44.6, "elastic constant C₄₄": 10.0, "elastic constant C₆₆": 38.8}, "minus_measured": {"elastic constant C₁₁": -16, "elastic constant C₁₂": -4.6, "elastic constant C₁₃": -2.9, "elastic constant C₃₃": 6.6, "elastic constant C₄₄": 0.2, "elastic constant C₆₆": -5.5}}, {"method": "vdW-DF-cx", "program": "VASP 6.6.1", "structure_from": "vdW-DF-cx", "calculation": "small strains", "values": {"elastic constant C₁₁": 112, "elastic constant C₁₂": 28.5, "elastic constant C₁₃": 9.0, "elastic constant C₃₃": 32.0, "elastic constant C₄₄": 10.1, "elastic constant C₆₆": 41.8}, "minus_measured": {"elastic constant C₁₁": -10, "elastic constant C₁₂": -4.5, "elastic constant C₁₃": -6.0, "elastic constant C₃₃": -6.0, "elastic constant C₄₄": 0.3, "elastic constant C₆₆": -2.5}}, {"method": "vdW-DF2", "program": "VASP 6.6.1", "structure_from": "vdW-DF2", "calculation": "small strains", "values": {"elastic constant C₁₁": 88.4, "elastic constant C₁₂": 21.4, "elastic constant C₁₃": 8.1, "elastic constant C₃₃": 32.5, "elastic constant C₄₄": 4.3, "elastic constant C₆₆": 33.5}, "minus_measured": {"elastic constant C₁₁": -33.6, "elastic constant C₁₂": -11.6, "elastic constant C₁₃": -6.9, "elastic constant C₃₃": -5.5, "elastic constant C₄₄": -5.5, "elastic constant C₆₆": -10.8}}, {"method": "vdW-DF3-opt2", "program": "VASP 6.6.1", "structure_from": "vdW-DF3-opt2", "calculation": "small strains", "values": {"elastic constant C₁₁": 111, "elastic constant C₁₂": 28.8, "elastic constant C₁₃": 10.7, "elastic constant C₃₃": 40.2, "elastic constant C₄₄": 10.9, "elastic constant C₆₆": 40.9}, "minus_measured": {"elastic constant C₁₁": -11, "elastic constant C₁₂": -4.2, "elastic constant C₁₃": -4.3, "elastic constant C₃₃": 2.2, "elastic constant C₄₄": 1.1, "elastic constant C₆₆": -3.4}}], "meta-GGAs": [{"method": "OFR2", "program": "VASP 6.6.1", "structure_from": "OFR2", "calculation": "small strains", "values": {"elastic constant C₁₁": 115, "elastic constant C₁₂": 29.5, "elastic constant C₁₃": 6.0, "elastic constant C₃₃": 16.5, "elastic constant C₄₄": 6.1, "elastic constant C₆₆": 42.8}, "minus_measured": {"elastic constant C₁₁": -7, "elastic constant C₁₂": -3.5, "elastic constant C₁₃": -9.0, "elastic constant C₃₃": -21.5, "elastic constant C₄₄": -3.7, "elastic constant C₆₆": -1.5}}, {"method": "revTPSS", "program": "VASP 6.6.1", "structure_from": "revTPSS", "calculation": "small strains", "qualified_as": {"elastic constant C₁₁": "from a calculation that gave no moduli", "elastic constant C₁₂": "from a calculation that gave no moduli", "elastic constant C₁₃": "from a calculation that gave no moduli", "elastic constant C₃₃": "from a calculation that gave no moduli", "elastic constant C₄₄": "from a calculation that gave no moduli", "elastic constant C₆₆": "from a calculation that gave no moduli"}, "caution": "Some of these results are doubtful; see the notes after them.", "values": {"elastic constant C₁₁": 89.1, "elastic constant C₁₂": 21.0, "elastic constant C₁₃": 0.4, "elastic constant C₃₃": 1.1, "elastic constant C₄₄": 0.2, "elastic constant C₆₆": 34.0}}, {"method": "r²SCAN", "program": "our DFT code", "structure_from": "r²SCAN", "calculation": "small strains", "values": {"elastic constant C₁₁": 117, "elastic constant C₁₂": 29.4, "elastic constant C₁₃": 4.9, "elastic constant C₃₃": 16.1, "elastic constant C₄₄": 5.2, "elastic constant C₆₆": 44.0}, "minus_measured": {"elastic constant C₁₁": -5, "elastic constant C₁₂": -3.6, "elastic constant C₁₃": -10.1, "elastic constant C₃₃": -21.9, "elastic constant C₄₄": -4.6, "elastic constant C₆₆": -0.3}, "vCPU_hours": 0.14, "longest_run": "Our DFT code, r²SCAN relaxation in a fixed cell for the elastic constants (8 atoms, 128 k-points, 3 steps): 18 s on 4 vCPUs (Intel Xeon)"}, {"method": "r²SCAN", "program": "VASP 6.6.1", "structure_from": "r²SCAN", "calculation": "small strains", "values": {"elastic constant C₁₁": 118, "elastic constant C₁₂": 29.7, "elastic constant C₁₃": 5.0, "elastic constant C₃₃": 13.3, "elastic constant C₄₄": 5.3, "elastic constant C₆₆": 44.0}, "minus_measured": {"elastic constant C₁₁": -4, "elastic constant C₁₂": -3.3, "elastic constant C₁₃": -10.0, "elastic constant C₃₃": -24.7, "elastic constant C₄₄": -4.5, "elastic constant C₆₆": -0.3}}, {"method": "r²SCAN+D3", "program": "our DFT code", "structure_from": "r²SCAN+D3", "calculation": "small strains", "values": {"elastic constant C₁₁": 124, "elastic constant C₁₂": 32.1, "elastic constant C₁₃": 9.6, "elastic constant C₃₃": 37.0, "elastic constant C₄₄": 9.7, "elastic constant C₆₆": 45.8}, "minus_measured": {"elastic constant C₁₁": 2, "elastic constant C₁₂": -0.9, "elastic constant C₁₃": -5.4, "elastic constant C₃₃": -1.0, "elastic constant C₄₄": -0.1, "elastic constant C₆₆": 1.5}, "vCPU_hours": 0.33, "longest_run": "Our DFT code, r²SCAN+D3 relaxation in a fixed cell for the elastic constants (8 atoms, 128 k-points, 4 steps): 31 s on 16 vCPUs (Intel Xeon)"}, {"method": "r²SCAN+D4", "program": "our DFT code", "structure_from": "r²SCAN+D4", "calculation": "small strains", "values": {"elastic constant C₁₁": 123, "elastic constant C₁₂": 32.1, "elastic constant C₁₃": 9.5, "elastic constant C₃₃": 35.3, "elastic constant C₄₄": 9.3, "elastic constant C₆₆": 45.6}, "minus_measured": {"elastic constant C₁₁": 1, "elastic constant C₁₂": -0.9, "elastic constant C₁₃": -5.5, "elastic constant C₃₃": -2.7, "elastic constant C₄₄": -0.5, "elastic constant C₆₆": 1.3}, "vCPU_hours": 0.31, "longest_run": "Our DFT code, r²SCAN+D4 relaxation in a fixed cell for the elastic constants (8 atoms, 128 k-points, 5 steps): 48 s on 16 vCPUs (Intel Xeon)"}, {"method": "r²SCAN+rVV10", "program": "our DFT code", "structure_from": "r²SCAN+rVV10", "calculation": "small strains", "values": {"elastic constant C₁₁": 124, "elastic constant C₁₂": 32.8, "elastic constant C₁₃": 10.2, "elastic constant C₃₃": 36.9, "elastic constant C₄₄": 9.9, "elastic constant C₆₆": 45.5}, "minus_measured": {"elastic constant C₁₁": 2, "elastic constant C₁₂": -0.2, "elastic constant C₁₃": -4.8, "elastic constant C₃₃": -1.1, "elastic constant C₄₄": 0.1, "elastic constant C₆₆": 1.2}, "vCPU_hours": 0.23, "longest_run": "Our DFT code, r²SCAN+rVV10 relaxation in a fixed cell for the elastic constants (8 atoms, 128 k-points, 4 steps): 27 s on 4 vCPUs (Intel Xeon)"}], "hybrid functionals": [{"method": "B3LYP", "program": "our DFT code", "structure_from": "B3LYP", "calculation": "small strains in a hybrid", "qualified_as": {"elastic constant C₁₁": "from a calculation that gave no moduli", "elastic constant C₁₂": "from a calculation that gave no moduli", "elastic constant C₁₃": "from a calculation that gave no moduli", "elastic constant C₃₃": "from a calculation that gave no moduli", "elastic constant C₄₄": "from a calculation that gave no moduli", "elastic constant C₆₆": "from a calculation that gave no moduli"}, "notes": ["Our DFT code strained the relaxed crystal in B3LYP. Its stresses are corrected for a coarse k-mesh by runs of r²SCAN."], "caution": "Some of these results are doubtful; see the notes after them.", "values": {"elastic constant C₁₁": 76.3, "elastic constant C₁₂": 17.4, "elastic constant C₁₃": 0.1, "elastic constant C₃₃": 1.3, "elastic constant C₄₄": 0.0, "elastic constant C₆₆": 29.5}, "vCPU_hours": 0.76, "longest_run": "Our DFT code, B3LYP relaxation in a fixed cell for the elastic constants (8 atoms, 25 k-points, 2 steps): 46 s on 16 vCPUs (Intel Xeon)"}, {"method": "HSE06+D3", "program": "our DFT code", "structure_from": "HSE06+D3", "calculation": "small strains in HSE06", "notes": ["Our DFT code strained the relaxed crystal in HSE06+D3. Its stresses are corrected for a coarse k-mesh by runs of r²SCAN+rVV10."], "values": {"elastic constant C₁₁": 126, "elastic constant C₁₂": 32.9, "elastic constant C₁₃": 12.2, "elastic constant C₃₃": 49.4, "elastic constant C₄₄": 12.1, "elastic constant C₆₆": 46.6}, "minus_measured": {"elastic constant C₁₁": 4, "elastic constant C₁₂": -0.1, "elastic constant C₁₃": -2.8, "elastic constant C₃₃": 11.4, "elastic constant C₄₄": 2.3, "elastic constant C₆₆": 2.3}, "vCPU_hours": 2.4, "longest_run": "Our DFT code, HSE06+D3 relaxation in a fixed cell for the elastic constants (8 atoms, 54 k-points, 2 steps): 2.5 min on 16 vCPUs (Intel Xeon)"}, {"method": "HSEsol", "program": "our DFT code", "structure_from": "HSEsol", "calculation": "small strains in a hybrid", "notes": ["Our DFT code strained the relaxed crystal in HSEsol. Its stresses are corrected for a coarse k-mesh by runs of r²SCAN."], "values": {"elastic constant C₁₁": 120, "elastic constant C₁₂": 29.9, "elastic constant C₁₃": 3.5, "elastic constant C₃₃": 10.1, "elastic constant C₄₄": 3.7, "elastic constant C₆₆": 45.2}, "minus_measured": {"elastic constant C₁₁": -2, "elastic constant C₁₂": -3.1, "elastic constant C₁₃": -11.5, "elastic constant C₃₃": -27.9, "elastic constant C₄₄": -6.1, "elastic constant C₆₆": 0.9}, "vCPU_hours": 1.1, "longest_run": "Our DFT code, HSEsol relaxation in a fixed cell for the elastic constants (8 atoms, 54 k-points, 2 steps): 79 s on 16 vCPUs (Intel Xeon)"}, {"method": "PBE0", "program": "our DFT code", "structure_from": "PBE0", "calculation": "small strains in a hybrid", "notes": ["Our DFT code strained the relaxed crystal in PBE0. Its stresses are corrected for a coarse k-mesh by runs of r²SCAN."], "values": {"elastic constant C₁₁": 108, "elastic constant C₁₂": 25.7, "elastic constant C₁₃": 0.8, "elastic constant C₃₃": 2.1, "elastic constant C₄₄": 0.9, "elastic constant C₆₆": 41.1}, "minus_measured": {"elastic constant C₁₁": -14, "elastic constant C₁₂": -7.3, "elastic constant C₁₃": -14.2, "elastic constant C₃₃": -35.9, "elastic constant C₄₄": -8.9, "elastic constant C₆₆": -3.2}, "vCPU_hours": 1.0, "longest_run": "Our DFT code, PBE0 relaxation in a fixed cell for the elastic constants (8 atoms, 54 k-points, 2 steps): 67 s on 16 vCPUs (Intel Xeon)"}, {"method": "r²SCAN0", "program": "our DFT code", "structure_from": "r²SCAN0", "calculation": "small strains in a hybrid", "notes": ["Our DFT code strained the relaxed crystal in r²SCAN0. Its stresses are corrected for a coarse k-mesh by runs of r²SCAN."], "values": {"elastic constant C₁₁": 124, "elastic constant C₁₂": 31.3, "elastic constant C₁₃": 4.7, "elastic constant C₃₃": 16.0, "elastic constant C₄₄": 4.7, "elastic constant C₆₆": 46.5}, "minus_measured": {"elastic constant C₁₁": 2, "elastic constant C₁₂": -1.7, "elastic constant C₁₃": -10.3, "elastic constant C₃₃": -22.0, "elastic constant C₄₄": -5.1, "elastic constant C₆₆": 2.2}, "vCPU_hours": 1.4, "longest_run": "Our DFT code, r²SCAN0 relaxation in a fixed cell for the elastic constants (8 atoms, 54 k-points, 2 steps): 1.7 min on 16 vCPUs (Intel Xeon)"}, {"method": "r²SCANh", "program": "our DFT code", "structure_from": "r²SCANh", "calculation": "small strains in a hybrid", "notes": ["Our DFT code strained the relaxed crystal in r²SCANh. Its stresses are corrected for a coarse k-mesh by runs of r²SCAN."], "values": {"elastic constant C₁₁": 120, "elastic constant C₁₂": 30.5, "elastic constant C₁₃": 5.0, "elastic constant C₃₃": 15.9, "elastic constant C₄₄": 4.8, "elastic constant C₆₆": 45.0}, "minus_measured": {"elastic constant C₁₁": -2, "elastic constant C₁₂": -2.5, "elastic constant C₁₃": -10.0, "elastic constant C₃₃": -22.1, "elastic constant C₄₄": -5.0, "elastic constant C₆₆": 0.7}, "vCPU_hours": 1.0, "longest_run": "Our DFT code, r²SCANh relaxation in a fixed cell for the elastic constants (8 atoms, 54 k-points, 1 step): 53 s on 16 vCPUs (AMD EPYC)"}]}, "without_a_value": [{"methods": ["small strains, on SCAN in VASP"], "why": "It ran, and gave no value of this that we count. Its report says: Stiffness: no reliable result. Two cells with opposite strains lie on average 0.09 meV per atom lower than they would if their stress were linear in the strain, so the stresses give no reliable elastic constants. That happens where the atoms are about to shift off their places, and any strain of that kind tips them."}], "notes_on_the_results": {"notes_on_several_methods": [{"methods": ["AM05", "BLYP", "revPBE", "RPBE", "revTPSS", "B3LYP"], "note": "Its relaxation moved far from the starting structure, so its bonding may differ from the real crystal's."}, {"methods": ["AM05", "BLYP", "revPBE", "RPBE", "revTPSS", "B3LYP"], "note": "Its layers, chains or molecules are all but unbound in this functional, so its volume probably depends on where the relaxation stopped."}]}}